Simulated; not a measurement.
{"formula": "AlSb", "space_group": "F-43m", "property": "cell", "units": {"volume": "Å³ per atom", "a": "Å"}, "notes": ["The measured volume is a single paper's, mostly at room temperature, and other papers' can differ from it by 1 or 2%.", "A calculated cell leaves out zero-point and thermal expansion, unless its method names them.", "The starting structure is a measured one from the Crystallography Open Database, with 2 atoms in the primitive cell.", "A method without structure_from relaxed the crystal itself. Its time sums all of its runs on this crystal, with any search of magnetic orders. A method with structure_from starts from that ground state, whose runs its time leaves out, and so does one with relaxed_again_from, which then relaxes the crystal by its own method. Runs on elements and free atoms, which many crystals share, are mostly left out too. Machines differ, so like runs' times can differ severalfold. K-points are counted before symmetry."], "measured": [{"quantity": "volume", "value": 28.86, "conditions": "at an unlisted temperature", "source": "Wyckoff, Crystal Structures, volume 1, 1963; COD 9008832"}, {"quantity": "a", "value": 6.135, "conditions": "at an unlisted temperature", "source": "Wyckoff, Crystal Structures, volume 1, 1963; COD 9008832"}], "calculated": {"learned potentials": [{"method": "MACE-MPA-0 (a learned potential that was trained on PBE), at its own relaxed structure and not DFT's", "program": "UPET 0.3.1; MACE 0.3.16; ASE 3.30", "calculation": "a look by learned potentials", "values": {"volume": 29.91}, "minus_measured": {"volume": 1.05}, "vCPU_hours": 0.13, "longest_run": "The learned potentials MACE-MPA-0, PET-MAD, PET-OMat and PET-OMATPES, relaxation in each (4 atoms): 26 s on 4 vCPUs (AMD EPYC)", "time_is_shared_with": ["PET-MAD", "PET-OMATPES", "PET-OMat"]}, {"method": "PET-MAD (a learned potential that was trained on r²SCAN), at its own relaxed structure and not DFT's", "program": "UPET 0.3.1; MACE 0.3.16; ASE 3.30", "calculation": "a look by learned potentials", "values": {"volume": 29.57}, "minus_measured": {"volume": 0.71}, "vCPU_hours": 0.13, "longest_run": "The learned potentials MACE-MPA-0, PET-MAD, PET-OMat and PET-OMATPES, relaxation in each (4 atoms): 26 s on 4 vCPUs (AMD EPYC)", "time_is_shared_with": ["PET-OMATPES", "PET-OMat", "MACE-MPA-0"]}, {"method": "PET-OMat (a learned potential that was trained on PBE), at its own relaxed structure and not DFT's", "program": "UPET 0.3.1; MACE 0.3.16; ASE 3.30", "calculation": "a look by learned potentials", "values": {"volume": 30.23}, "minus_measured": {"volume": 1.37}, "vCPU_hours": 0.13, "longest_run": "The learned potentials MACE-MPA-0, PET-MAD, PET-OMat and PET-OMATPES, relaxation in each (4 atoms): 26 s on 4 vCPUs (AMD EPYC)", "time_is_shared_with": ["PET-MAD", "PET-OMATPES", "MACE-MPA-0"]}, {"method": "PET-OMATPES (a learned potential that was trained on r²SCAN), at its own relaxed structure and not DFT's", "program": "UPET 0.3.1; MACE 0.3.16; ASE 3.30", "calculation": "a look by learned potentials", "values": {"volume": 29.53}, "minus_measured": {"volume": 0.67}, "vCPU_hours": 0.13, "longest_run": "The learned potentials MACE-MPA-0, PET-MAD, PET-OMat and PET-OMATPES, relaxation in each (4 atoms): 26 s on 4 vCPUs (AMD EPYC)", "time_is_shared_with": ["PET-MAD", "PET-OMat", "MACE-MPA-0"]}], "the local density approximation": [{"method": "LDA", "program": "our DFT code", "values": {"volume": 28.48, "a": 6.108}, "minus_measured": {"volume": -0.38, "a": -0.027}, "volume_above_measured_percent": -1.3, "vCPU_hours": 0.011, "longest_run": "Our DFT code, LDA relaxation (2 atoms, 6×6×6 k-mesh, 4 steps): 3 s on 4 vCPUs (Intel Xeon)"}], "GGAs": [{"method": "AM05", "program": "VASP 6.6.1", "values": {"volume": 29.39, "a": 6.172}, "minus_measured": {"volume": 0.53, "a": 0.037}, "volume_above_measured_percent": 1.8}, {"method": "BLYP", "program": "our DFT code", "values": {"volume": 31.49, "a": 6.315}, "minus_measured": {"volume": 2.63, "a": 0.18}, "volume_above_measured_percent": 9.1, "vCPU_hours": 0.013, "longest_run": "Our DFT code, BLYP relaxation (2 atoms, 6×6×6 k-mesh, 5 steps): 3 s on 4 vCPUs (Intel Xeon)"}, {"method": "PBE", "program": "VASP 6.6.1", "values": {"volume": 30.15, "a": 6.225}, "minus_measured": {"volume": 1.29, "a": 0.09}, "volume_above_measured_percent": 4.5}, {"method": "PBE", "program": "our DFT code", "values": {"volume": 30.16, "a": 6.226}, "minus_measured": {"volume": 1.3, "a": 0.091}, "volume_above_measured_percent": 4.5, "vCPU_hours": 0.013, "longest_run": "Our DFT code, PBE relaxation (2 atoms, 6×6×6 k-mesh, 4 steps): 3 s on 4 vCPUs (Intel Xeon)"}, {"method": "PBEsol", "program": "our DFT code", "values": {"volume": 29.19, "a": 6.158}, "minus_measured": {"volume": 0.33, "a": 0.023}, "volume_above_measured_percent": 1.1, "vCPU_hours": 0.0089, "longest_run": "Our DFT code, PBEsol single point (2 atoms, 6×6×6 k-mesh, spin-polarised): 2 s on 4 vCPUs (Intel Xeon)"}, {"method": "PBEsol", "program": "VASP 6.6.1", "values": {"volume": 29.22, "a": 6.16}, "minus_measured": {"volume": 0.36, "a": 0.025}, "volume_above_measured_percent": 1.2}, {"method": "revPBE", "program": "our DFT code", "values": {"volume": 30.71, "a": 6.263}, "minus_measured": {"volume": 1.85, "a": 0.128}, "volume_above_measured_percent": 6.4, "vCPU_hours": 0.0089, "longest_run": "Our DFT code, revPBE relaxation (2 atoms, 6×6×6 k-mesh, 5 steps): 3 s on 4 vCPUs (Intel Xeon)"}, {"method": "RPBE", "program": "our DFT code", "values": {"volume": 30.92, "a": 6.277}, "minus_measured": {"volume": 2.06, "a": 0.142}, "volume_above_measured_percent": 7.1, "vCPU_hours": 0.01, "longest_run": "Our DFT code, RPBE relaxation (2 atoms, 6×6×6 k-mesh, 5 steps): 3 s on 4 vCPUs (Intel Xeon)"}, {"method": "PBEsol, at 300 K with vibrations, on the crystal relaxed again in that", "program": "Our DFT code; the learned potential PET-OMAD; the learned potential PET-MAD; the learned potential PET-OMat", "relaxed_again_from": "r²SCAN+rVV10", "calculation": "quasi-harmonic phonons", "notes": ["Learned potentials only chose its wavevectors and screened its stability."], "values": {"volume": 29.35}, "details": {"volume": "and 29.20 without them"}, "minus_measured": {"volume": 0.49}, "vCPU_hours": 0.81, "longest_run": "Our DFT code, PBEsol single point (12 atoms, 72 k-points): 22 s on 4 vCPUs (Intel Xeon)"}], "GGAs with dispersion forces": [{"method": "BEEF-vdW", "program": "VASP 6.6.1", "values": {"volume": 30.61, "a": 6.256}, "minus_measured": {"volume": 1.75, "a": 0.121}, "volume_above_measured_percent": 6.0}, {"method": "optB86b-vdW", "program": "VASP 6.6.1", "values": {"volume": 29.62, "a": 6.188}, "minus_measured": {"volume": 0.76, "a": 0.053}, "volume_above_measured_percent": 2.6}, {"method": "optB88-vdW", "program": "VASP 6.6.1", "values": {"volume": 30.0, "a": 6.215}, "minus_measured": {"volume": 1.14, "a": 0.08}, "volume_above_measured_percent": 4.0}, {"method": "PBE+D3", "program": "our DFT code", "values": {"volume": 29.08, "a": 6.15}, "minus_measured": {"volume": 0.22, "a": 0.015}, "volume_above_measured_percent": 0.7, "vCPU_hours": 0.0089, "longest_run": "Our DFT code, PBE+D3 single point (2 atoms, 6×6×6 k-mesh, spin-polarised): 2 s on 4 vCPUs (Intel Xeon)"}, {"method": "rev-vdW-DF2", "program": "VASP 6.6.1", "values": {"volume": 29.72, "a": 6.195}, "minus_measured": {"volume": 0.86, "a": 0.06}, "volume_above_measured_percent": 3.0}, {"method": "revPBE+D3", "program": "our DFT code", "values": {"volume": 28.62, "a": 6.118}, "minus_measured": {"volume": -0.24, "a": -0.017}, "volume_above_measured_percent": -0.8, "vCPU_hours": 0.011, "longest_run": "Our DFT code, revPBE+D3 relaxation (2 atoms, 6×6×6 k-mesh, 5 steps): 3 s on 4 vCPUs (Intel Xeon)"}, {"method": "rVV10", "program": "VASP 6.6.1", "values": {"volume": 30.52, "a": 6.25}, "minus_measured": {"volume": 1.66, "a": 0.115}, "volume_above_measured_percent": 5.7}, {"method": "vdW-DF-cx", "program": "VASP 6.6.1", "values": {"volume": 29.37, "a": 6.171}, "minus_measured": {"volume": 0.51, "a": 0.036}, "volume_above_measured_percent": 1.8}, {"method": "vdW-DF2", "program": "VASP 6.6.1", "values": {"volume": 32.0, "a": 6.35}, "minus_measured": {"volume": 3.14, "a": 0.215}, "volume_above_measured_percent": 10.9}, {"method": "vdW-DF3-opt2", "program": "VASP 6.6.1", "values": {"volume": 29.6, "a": 6.187}, "minus_measured": {"volume": 0.74, "a": 0.052}, "volume_above_measured_percent": 2.5}], "meta-GGAs": [{"method": "LAK", "program": "VASP 6.6.1", "values": {"volume": 30.83, "a": 6.272}, "minus_measured": {"volume": 1.97, "a": 0.137}, "volume_above_measured_percent": 6.8}, {"method": "MS2", "program": "VASP 6.6.1", "values": {"volume": 29.43, "a": 6.175}, "minus_measured": {"volume": 0.57, "a": 0.04}, "volume_above_measured_percent": 2.0}, {"method": "OFR2", "program": "VASP 6.6.1", "values": {"volume": 28.98, "a": 6.144}, "minus_measured": {"volume": 0.12, "a": 0.009}, "volume_above_measured_percent": 0.4}, {"method": "revTPSS", "program": "VASP 6.6.1", "values": {"volume": 29.42, "a": 6.174}, "minus_measured": {"volume": 0.56, "a": 0.039}, "volume_above_measured_percent": 1.9}, {"method": "r²SCAN", "program": "our DFT code", "values": {"volume": 29.47, "a": 6.178}, "minus_measured": {"volume": 0.61, "a": 0.043}, "volume_above_measured_percent": 2.1, "vCPU_hours": 0.014, "longest_run": "Our DFT code, r²SCAN relaxation (2 atoms, 6×6×6 k-mesh, 4 steps): 4 s on 4 vCPUs (Intel Xeon)"}, {"method": "r²SCAN", "program": "VASP 6.6.1", "values": {"volume": 29.46, "a": 6.177}, "minus_measured": {"volume": 0.6, "a": 0.042}, "volume_above_measured_percent": 2.1}, {"method": "r²SCAN", "program": "ABINIT 10.8.3", "values": {"volume": 29.44, "a": 6.175}, "minus_measured": {"volume": 0.58, "a": 0.04}, "volume_above_measured_percent": 2.0}, {"method": "r²SCAN+D3", "program": "our DFT code", "values": {"volume": 29.06, "a": 6.149}, "minus_measured": {"volume": 0.2, "a": 0.014}, "volume_above_measured_percent": 0.7, "vCPU_hours": 0.014, "longest_run": "Our DFT code, r²SCAN+D3 relaxation (2 atoms, 6×6×6 k-mesh, 4 steps): 4 s on 4 vCPUs (Intel Xeon)"}, {"method": "r²SCAN+D4", "program": "our DFT code", "values": {"volume": 29.17, "a": 6.157}, "minus_measured": {"volume": 0.31, "a": 0.022}, "volume_above_measured_percent": 1.1, "vCPU_hours": 0.012, "longest_run": "Our DFT code, r²SCAN+D4 relaxation (2 atoms, 6×6×6 k-mesh, 4 steps): 4 s on 4 vCPUs (Intel Xeon)"}, {"method": "r²SCAN+rVV10", "program": "our DFT code", "values": {"volume": 29.2, "a": 6.159}, "minus_measured": {"volume": 0.34, "a": 0.024}, "volume_above_measured_percent": 1.2, "vCPU_hours": 0.028, "longest_run": "Our DFT code, r²SCAN+rVV10 single point (2 atoms, 6×6×6 k-mesh, spin-polarised): 6 s on 4 vCPUs (Intel Xeon)"}, {"method": "r²SCAN-L", "program": "VASP 6.6.1", "values": {"volume": 29.46, "a": 6.177}, "minus_measured": {"volume": 0.6, "a": 0.042}, "volume_above_measured_percent": 2.1}, {"method": "SCAN", "program": "VASP 6.6.1", "values": {"volume": 29.31, "a": 6.166}, "minus_measured": {"volume": 0.45, "a": 0.031}, "volume_above_measured_percent": 1.5}, {"method": "r²SCAN+rVV10, at 300 K with vibrations", "program": "Our DFT code; the learned potential PET-OMAD; the learned potential PET-MAD; the learned potential PET-OMat", "structure_from": "r²SCAN+rVV10", "calculation": "quasi-harmonic phonons", "notes": ["Learned potentials only chose its wavevectors and screened its stability."], "values": {"volume": 29.36}, "details": {"volume": "and 29.20 without them"}, "minus_measured": {"volume": 0.5}, "vCPU_hours": 10, "longest_run": "Our DFT code, r²SCAN+rVV10 single point (12 atoms, 72 k-points): 1.9 min on 16 vCPUs (Intel Xeon)"}], "hybrid functionals": [{"method": "B3LYP", "program": "our DFT code", "values": {"volume": 30.41, "a": 6.243}, "minus_measured": {"volume": 1.55, "a": 0.108}, "volume_above_measured_percent": 5.4, "vCPU_hours": 0.55, "longest_run": "Our DFT code, B3LYP relaxation (2 atoms, 5×5×5 k-mesh, 4 steps): 1.9 min on 16 vCPUs (Intel Xeon)"}, {"method": "HSE06", "program": "our DFT code", "values": {"volume": 29.38, "a": 6.171}, "minus_measured": {"volume": 0.52, "a": 0.036}, "volume_above_measured_percent": 1.8, "vCPU_hours": 0.32, "longest_run": "Our DFT code, HSE06 relaxation (2 atoms, 5×5×5 k-mesh, 4 steps): 57 s on 16 vCPUs (Intel Xeon)"}, {"method": "HSE06+D3", "program": "our DFT code", "values": {"volume": 28.21, "a": 6.089}, "minus_measured": {"volume": -0.65, "a": -0.046}, "volume_above_measured_percent": -2.3, "vCPU_hours": 0.38, "longest_run": "Our DFT code, HSE06+D3 relaxation (2 atoms, 5×5×5 k-mesh, 4 steps): 56 s on 16 vCPUs (Intel Xeon)"}, {"method": "HSEsol", "program": "our DFT code", "values": {"volume": 28.81, "a": 6.131}, "minus_measured": {"volume": -0.05, "a": -0.004}, "volume_above_measured_percent": -0.2, "vCPU_hours": 0.092, "longest_run": "Our DFT code, HSEsol relaxation (2 atoms, 5×5×5 k-mesh, 4 steps): 11 s on 16 vCPUs (Intel Xeon)"}, {"method": "PBE0", "program": "our DFT code", "values": {"volume": 29.33, "a": 6.168}, "minus_measured": {"volume": 0.47, "a": 0.033}, "volume_above_measured_percent": 1.6, "vCPU_hours": 0.19, "longest_run": "Our DFT code, PBE0 relaxation (2 atoms, 5×5×5 k-mesh, 4 steps): 31 s on 16 vCPUs (Intel Xeon)"}, {"method": "r²SCAN0", "program": "our DFT code", "values": {"volume": 29.02, "a": 6.146}, "minus_measured": {"volume": 0.16, "a": 0.011}, "volume_above_measured_percent": 0.5, "vCPU_hours": 0.097, "longest_run": "Our DFT code, r²SCAN0 relaxation (2 atoms, 5×5×5 k-mesh, 4 steps): 12 s on 16 vCPUs (Intel Xeon)"}, {"method": "r²SCANh", "program": "our DFT code", "values": {"volume": 29.29, "a": 6.165}, "minus_measured": {"volume": 0.43, "a": 0.03}, "volume_above_measured_percent": 1.5, "vCPU_hours": 0.087, "longest_run": "Our DFT code, r²SCANh relaxation (2 atoms, 5×5×5 k-mesh, 4 steps): 11 s on 16 vCPUs (Intel Xeon)"}], "quantum Monte Carlo and coupled clusters": [{"method": "AFQMC", "program": "Our DFT code; VASP 6.6.1", "structure_from": "r²SCAN+rVV10", "calculation": "AFQMC on the volume", "qualified_as": {"volume": "in a supercell of 8 atoms, carried to the infinite crystal by the RPA"}, "uncertainty_of_the_calculation": {"volume": 0.31}, "notes": ["Our DFT code calculated the energy by auxiliary-field quantum Monte Carlo (AFQMC) at 26.42, 29.20 and 32.27 Å³ per atom, in a supercell of 8 atoms at one k-point, with a basis made from PBEsol's orbitals. VASP carried it to the infinite crystal by the random-phase approximation (RPA) on Hartree–Fock orbitals.", "Correlation in the outer cores of Al and As is left out here, and in tests with the RPA that omission enlarged three compounds' volumes by 0.7 to 2.5%."], "values": {"volume": 28.88}, "minus_measured": {"volume": 0.02}}]}, "without_a_value": [{"methods": ["HSE06 in VASP"], "why": "It gave no result. The electrons did not reach self-consistency."}]}